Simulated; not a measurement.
{"formula": "Li2MoO3(TeO3)", "space_group": "P2_1/c", "property": "cell", "units": {"volume": "Å³ per atom", "a": "Å", "b": "Å", "c": "Å", "β": "degrees"}, "notes": ["The measured volume is a single paper's, mostly at room temperature, and other papers' can differ from it by 1 or 2%.", "A calculated cell leaves out zero-point and thermal expansion, unless its method names them.", "The starting structure is a measured one from the Crystallography Open Database, with 40 atoms in the primitive cell.", "The ground states with a U are in PBE+U (U = 4.38 eV on Mo).", "The measured cell has been carried to the calculated one's setting, which needn't be its paper's.", "A method without structure_from relaxed the crystal itself. Its time sums all of its runs on this crystal, with any search of magnetic orders. A method with structure_from starts from that ground state, whose runs its time leaves out, and so does one with relaxed_again_from, which then relaxes the crystal by its own method. Runs on elements and free atoms, which many crystals share, are mostly left out too. Machines differ, so like runs' times can differ severalfold. K-points are counted before symmetry."], "measured": [{"quantity": "volume", "value": 12.17, "conditions": "at 293 K", "source": "Nguyen and Halasyamani, Inorganic Chemistry, 2012; COD 4330275"}, {"quantity": "a", "value": 5.383, "conditions": "at 293 K", "source": "Nguyen and Halasyamani, Inorganic Chemistry, 2012; COD 4330275"}, {"quantity": "b", "value": 13.003, "conditions": "at 293 K", "source": "Nguyen and Halasyamani, Inorganic Chemistry, 2012; COD 4330275"}, {"quantity": "c", "value": 8.454, "conditions": "at 293 K", "source": "Nguyen and Halasyamani, Inorganic Chemistry, 2012; COD 4330275"}, {"quantity": "β", "value": 124.62, "conditions": "at 293 K", "source": "Nguyen and Halasyamani, Inorganic Chemistry, 2012; COD 4330275"}], "calculated": {"the local density approximation": [{"method": "LDA", "program": "our DFT code", "values": {"volume": 11.37, "a": 5.262, "b": 12.819, "c": 8.255, "β": 125.21}, "minus_measured": {"volume": -0.8, "a": -0.121, "b": -0.184, "c": -0.199, "β": 0.59}, "volume_above_measured_percent": -6.6, "vCPU_hours": 0.53, "longest_run": "Our DFT code, LDA single point (40 atoms, 20 k-points, spin-polarised): 63 s on 4 vCPUs (Intel Xeon)"}], "GGAs": [{"method": "AM05", "program": "VASP 6.6.1", "values": {"volume": 12.29, "a": 5.362, "b": 13.178, "c": 8.474, "β": 124.85}, "minus_measured": {"volume": 0.12, "a": -0.021, "b": 0.175, "c": 0.02, "β": 0.23}, "volume_above_measured_percent": 0.9}, {"method": "BLYP", "program": "our DFT code", "values": {"volume": 13.34, "a": 5.477, "b": 13.698, "c": 8.599, "β": 124.22}, "minus_measured": {"volume": 1.17, "a": 0.094, "b": 0.695, "c": 0.145, "β": -0.4}, "volume_above_measured_percent": 9.5, "vCPU_hours": 0.7, "longest_run": "Our DFT code, BLYP relaxation (40 atoms, 20 k-points, 11 steps): 85 s on 16 vCPUs (Intel Xeon)"}, {"method": "PBE", "program": "VASP 6.6.1", "values": {"volume": 12.72, "a": 5.417, "b": 13.373, "c": 8.535, "β": 124.64}, "minus_measured": {"volume": 0.55, "a": 0.034, "b": 0.37, "c": 0.081, "β": 0.02}, "volume_above_measured_percent": 4.5}, {"method": "PBE", "program": "our DFT code", "values": {"volume": 12.73, "a": 5.415, "b": 13.397, "c": 8.532, "β": 124.63}, "minus_measured": {"volume": 0.56, "a": 0.032, "b": 0.394, "c": 0.078, "β": 0.01}, "volume_above_measured_percent": 4.6, "vCPU_hours": 0.76, "longest_run": "Our DFT code, PBE single point (40 atoms, 80 k-points): 50 s on 16 vCPUs (Intel Xeon)"}, {"method": "PBEsol", "program": "our DFT code", "values": {"volume": 12.02, "a": 5.338, "b": 13.065, "c": 8.414, "β": 124.96}, "minus_measured": {"volume": -0.15, "a": -0.045, "b": 0.062, "c": -0.04, "β": 0.34}, "volume_above_measured_percent": -1.3, "vCPU_hours": 0.63, "longest_run": "Our DFT code, PBEsol single point (40 atoms, 20 k-points, spin-polarised): 66 s on 4 vCPUs (Intel Xeon)"}, {"method": "PBEsol", "program": "VASP 6.6.1", "values": {"volume": 12.01, "a": 5.339, "b": 13.046, "c": 8.418, "β": 124.97}, "minus_measured": {"volume": -0.16, "a": -0.044, "b": 0.043, "c": -0.036, "β": 0.35}, "volume_above_measured_percent": -1.3}, {"method": "revPBE", "program": "our DFT code", "values": {"volume": 13.38, "a": 5.479, "b": 13.652, "c": 8.647, "β": 124.15}, "minus_measured": {"volume": 1.21, "a": 0.096, "b": 0.649, "c": 0.193, "β": -0.47}, "volume_above_measured_percent": 9.9, "vCPU_hours": 0.42, "longest_run": "Our DFT code, revPBE single point (40 atoms, 20 k-points, spin-polarised): 69 s on 4 vCPUs (Intel Xeon)"}, {"method": "RPBE", "program": "our DFT code", "values": {"volume": 13.55, "a": 5.494, "b": 13.732, "c": 8.663, "β": 123.95}, "minus_measured": {"volume": 1.38, "a": 0.111, "b": 0.729, "c": 0.209, "β": -0.67}, "volume_above_measured_percent": 11.3, "vCPU_hours": 0.61, "longest_run": "Our DFT code, RPBE single point (40 atoms, 20 k-points, spin-polarised): 69 s on 4 vCPUs (Intel Xeon)"}], "GGAs with dispersion forces": [{"method": "BEEF-vdW", "program": "VASP 6.6.1", "values": {"volume": 12.92, "a": 5.435, "b": 13.471, "c": 8.556, "β": 124.4}, "minus_measured": {"volume": 0.75, "a": 0.052, "b": 0.468, "c": 0.102, "β": -0.22}, "volume_above_measured_percent": 6.1}, {"method": "optB86b-vdW", "program": "VASP 6.6.1", "values": {"volume": 12.15, "a": 5.37, "b": 13.057, "c": 8.447, "β": 124.84}, "minus_measured": {"volume": -0.02, "a": -0.013, "b": 0.054, "c": -0.007, "β": 0.22}, "volume_above_measured_percent": -0.2}, {"method": "optB88-vdW", "program": "VASP 6.6.1", "values": {"volume": 12.27, "a": 5.383, "b": 13.129, "c": 8.458, "β": 124.84}, "minus_measured": {"volume": 0.1, "a": 0.0, "b": 0.126, "c": 0.004, "β": 0.22}, "volume_above_measured_percent": 0.8}, {"method": "PBE+D3", "program": "our DFT code", "values": {"volume": 12.09, "a": 5.358, "b": 13.089, "c": 8.411, "β": 124.91}, "minus_measured": {"volume": -0.08, "a": -0.025, "b": 0.086, "c": -0.043, "β": 0.29}, "volume_above_measured_percent": -0.7, "vCPU_hours": 1.1, "longest_run": "Our DFT code, PBE+D3 single point with band energies (40 atoms, 20 k-points, bands at 80 k-points): 76 s on 16 vCPUs (Intel Xeon)"}, {"method": "rev-vdW-DF2", "program": "VASP 6.6.1", "values": {"volume": 12.2, "a": 5.371, "b": 13.115, "c": 8.446, "β": 124.91}, "minus_measured": {"volume": 0.03, "a": -0.012, "b": 0.112, "c": -0.008, "β": 0.29}, "volume_above_measured_percent": 0.2}, {"method": "revPBE+D3", "program": "our DFT code", "values": {"volume": 12.03, "a": 5.362, "b": 13.002, "c": 8.405, "β": 124.82}, "minus_measured": {"volume": -0.14, "a": -0.021, "b": -0.001, "c": -0.049, "β": 0.2}, "volume_above_measured_percent": -1.2, "vCPU_hours": 0.4, "longest_run": "Our DFT code, revPBE+D3 single point (40 atoms, 20 k-points, spin-polarised): 44 s on 4 vCPUs (Intel Xeon)"}, {"method": "rVV10", "program": "VASP 6.6.1", "values": {"volume": 12.44, "a": 5.409, "b": 13.225, "c": 8.48, "β": 124.9}, "minus_measured": {"volume": 0.27, "a": 0.026, "b": 0.222, "c": 0.026, "β": 0.28}, "volume_above_measured_percent": 2.2}, {"method": "vdW-DF-cx", "program": "VASP 6.6.1", "values": {"volume": 12.12, "a": 5.367, "b": 12.991, "c": 8.464, "β": 124.78}, "minus_measured": {"volume": -0.05, "a": -0.016, "b": -0.012, "c": 0.01, "β": 0.16}, "volume_above_measured_percent": -0.5}, {"method": "vdW-DF2", "program": "VASP 6.6.1", "values": {"volume": 13.16, "a": 5.484, "b": 13.572, "c": 8.599, "β": 124.67}, "minus_measured": {"volume": 0.99, "a": 0.101, "b": 0.569, "c": 0.145, "β": 0.05}, "volume_above_measured_percent": 8.1}, {"method": "vdW-DF3-opt2", "program": "VASP 6.6.1", "values": {"volume": 12.07, "a": 5.358, "b": 13.056, "c": 8.421, "β": 124.92}, "minus_measured": {"volume": -0.1, "a": -0.025, "b": 0.053, "c": -0.033, "β": 0.3}, "volume_above_measured_percent": -0.8}], "meta-GGAs": [{"method": "LAK", "program": "VASP 6.6.1", "values": {"volume": 12.55, "a": 5.427, "b": 13.254, "c": 8.451, "β": 124.33}, "minus_measured": {"volume": 0.38, "a": 0.044, "b": 0.251, "c": -0.003, "β": -0.29}, "volume_above_measured_percent": 3.1}, {"method": "MS2", "program": "VASP 6.6.1", "values": {"volume": 12.07, "a": 5.351, "b": 13.024, "c": 8.425, "β": 124.7}, "minus_measured": {"volume": -0.1, "a": -0.032, "b": 0.021, "c": -0.029, "β": 0.08}, "volume_above_measured_percent": -0.9}, {"method": "r²SCAN", "program": "our DFT code", "values": {"volume": 12.22, "a": 5.378, "b": 13.071, "c": 8.437, "β": 124.49}, "minus_measured": {"volume": 0.05, "a": -0.005, "b": 0.068, "c": -0.017, "β": -0.13}, "volume_above_measured_percent": 0.4, "vCPU_hours": 0.82, "longest_run": "Our DFT code, r²SCAN relaxation (40 atoms, 20 k-points, 8 steps): 40 s on 16 vCPUs (Intel Xeon)"}, {"method": "r²SCAN", "program": "VASP 6.6.1", "values": {"volume": 12.22, "a": 5.382, "b": 13.055, "c": 8.442, "β": 124.51}, "minus_measured": {"volume": 0.05, "a": -0.001, "b": 0.052, "c": -0.012, "β": -0.11}, "volume_above_measured_percent": 0.4}, {"method": "r²SCAN+D3", "program": "our DFT code", "values": {"volume": 11.94, "a": 5.353, "b": 12.924, "c": 8.387, "β": 124.58}, "minus_measured": {"volume": -0.23, "a": -0.03, "b": -0.079, "c": -0.067, "β": -0.04}, "volume_above_measured_percent": -1.9, "vCPU_hours": 0.81, "longest_run": "Our DFT code, r²SCAN+D3 single point with band energies (40 atoms, 20 k-points, bands at 80 k-points): 68 s on 16 vCPUs (Intel Xeon)"}, {"method": "r²SCAN+D4", "program": "our DFT code", "values": {"volume": 12.02, "a": 5.361, "b": 12.973, "c": 8.399, "β": 124.57}, "minus_measured": {"volume": -0.15, "a": -0.022, "b": -0.03, "c": -0.055, "β": -0.05}, "volume_above_measured_percent": -1.2, "vCPU_hours": 0.75, "longest_run": "Our DFT code, r²SCAN+D4 single point with band energies (40 atoms, 20 k-points, bands at 80 k-points): 60 s on 16 vCPUs (Intel Xeon)"}, {"method": "r²SCAN+rVV10", "program": "our DFT code", "values": {"volume": 11.95, "a": 5.355, "b": 12.917, "c": 8.39, "β": 124.57}, "minus_measured": {"volume": -0.22, "a": -0.028, "b": -0.086, "c": -0.064, "β": -0.05}, "volume_above_measured_percent": -1.9, "vCPU_hours": 0.83, "longest_run": "Our DFT code, r²SCAN+rVV10 single point (40 atoms, 80 k-points): 50 s on 16 vCPUs (Intel Xeon)"}, {"method": "SCAN", "program": "VASP 6.6.1", "values": {"volume": 12.1, "a": 5.366, "b": 13.009, "c": 8.418, "β": 124.56}, "minus_measured": {"volume": -0.07, "a": -0.017, "b": 0.006, "c": -0.036, "β": -0.06}, "volume_above_measured_percent": -0.6}], "functionals with a Hubbard U": [{"method": "PBE+U", "program": "our DFT code", "values": {"volume": 12.73, "a": 5.421, "b": 13.369, "c": 8.546, "β": 124.71}, "minus_measured": {"volume": 0.56, "a": 0.038, "b": 0.366, "c": 0.092, "β": 0.09}, "volume_above_measured_percent": 4.5, "vCPU_hours": 0.55, "longest_run": "Our DFT code, PBE+U single point (40 atoms, 20 k-points, spin-polarised): 70 s on 4 vCPUs (Intel Xeon)"}], "hybrid functionals": [{"method": "B3LYP", "program": "our DFT code", "values": {"volume": 12.77, "a": 5.424, "b": 13.426, "c": 8.494, "β": 124.36}, "minus_measured": {"volume": 0.6, "a": 0.041, "b": 0.423, "c": 0.04, "β": -0.26}, "volume_above_measured_percent": 4.9, "vCPU_hours": 1.9, "longest_run": "Our DFT code, B3LYP relaxation (40 atoms, 6 k-points, 8 steps): 1.8 min on 16 vCPUs (Intel Xeon)"}, {"method": "HSE06", "program": "our DFT code", "values": {"volume": 12.28, "a": 5.368, "b": 13.175, "c": 8.433, "β": 124.58}, "minus_measured": {"volume": 0.11, "a": -0.015, "b": 0.172, "c": -0.021, "β": -0.04}, "volume_above_measured_percent": 0.8, "vCPU_hours": 1.8, "longest_run": "Our DFT code, HSE06 relaxation (40 atoms, 6 k-points, 9 steps): 84 s on 16 vCPUs (Intel Xeon)"}, {"method": "HSE06", "program": "VASP 6.6.1", "values": {"volume": 12.24, "a": 5.36, "b": 13.167, "c": 8.43, "β": 124.6}, "minus_measured": {"volume": 0.07, "a": -0.023, "b": 0.164, "c": -0.024, "β": -0.02}, "volume_above_measured_percent": 0.6}, {"method": "HSE06+D3", "program": "our DFT code", "values": {"volume": 11.62, "a": 5.305, "b": 12.851, "c": 8.305, "β": 124.79}, "minus_measured": {"volume": -0.55, "a": -0.078, "b": -0.152, "c": -0.149, "β": 0.17}, "volume_above_measured_percent": -4.5, "vCPU_hours": 1.9, "longest_run": "Our DFT code, HSE06+D3 relaxation (40 atoms, 6 k-points, 10 steps): 98 s on 16 vCPUs (Intel Xeon)"}, {"method": "HSEsol", "program": "our DFT code", "values": {"volume": 11.81, "a": 5.316, "b": 12.954, "c": 8.353, "β": 124.78}, "minus_measured": {"volume": -0.36, "a": -0.067, "b": -0.049, "c": -0.101, "β": 0.16}, "volume_above_measured_percent": -3.0, "vCPU_hours": 4.5, "longest_run": "Our DFT code, HSEsol relaxation (40 atoms, 6 k-points, 8 steps): 11 min on 16 vCPUs (Intel Xeon)"}, {"method": "PBE0", "program": "our DFT code", "values": {"volume": 12.27, "a": 5.368, "b": 13.167, "c": 8.432, "β": 124.58}, "minus_measured": {"volume": 0.1, "a": -0.015, "b": 0.164, "c": -0.022, "β": -0.04}, "volume_above_measured_percent": 0.8, "vCPU_hours": 1.5, "longest_run": "Our DFT code, PBE0 single point with band energies (40 atoms, 12 k-points, bands at 1 k-point): 91 s on 16 vCPUs (Intel Xeon)"}, {"method": "r²SCAN0", "program": "our DFT code", "values": {"volume": 11.99, "a": 5.35, "b": 12.995, "c": 8.372, "β": 124.5}, "minus_measured": {"volume": -0.18, "a": -0.033, "b": -0.008, "c": -0.082, "β": -0.12}, "volume_above_measured_percent": -1.5, "vCPU_hours": 1.9, "longest_run": "Our DFT code, r²SCAN0 relaxation (40 atoms, 6 k-points, 10 steps): 93 s on 16 vCPUs (AMD EPYC)"}, {"method": "r²SCANh", "program": "our DFT code", "values": {"volume": 12.13, "a": 5.366, "b": 13.048, "c": 8.41, "β": 124.5}, "minus_measured": {"volume": -0.04, "a": -0.017, "b": 0.045, "c": -0.044, "β": -0.12}, "volume_above_measured_percent": -0.3, "vCPU_hours": 1.9, "longest_run": "Our DFT code, r²SCANh relaxation (40 atoms, 6 k-points, 6 steps): 2.7 min on 16 vCPUs (Intel Xeon)"}]}, "without_a_value": [{"methods": ["r²SCAN in ABINIT"]}, {"methods": ["revTPSS in VASP"], "why": "Our set-up doesn't run it."}, {"methods": ["r²SCAN-L in VASP"], "why": "Our set-up doesn't run it."}, {"methods": ["OFR2 in VASP"], "why": "Our set-up doesn't run it."}]}